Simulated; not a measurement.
{"formula": "LaSb", "space_group": "Fm-3m", "property": "formation and cohesive energy", "units": {"formation energy": "eV per atom", "cohesive energy": "eV per atom"}, "notes": ["A measured enthalpy of formation is usually for about 298 K, and from the elements in their standard states. It includes zero-point motion and the heat that the compound and its elements take up from 0 K, which a calculated formation energy leaves out.", "The measured volume is a single paper's, mostly at room temperature, and other papers' can differ from it by 1 or 2%.", "The starting structure is a measured one from the Crystallography Open Database, with 2 atoms in the primitive cell.", "A method without structure_from relaxed the crystal itself. Its time sums all of its runs on this crystal, with any search of magnetic orders. A method with structure_from starts from that ground state, whose runs its time leaves out, and so does one with relaxed_again_from, which then relaxes the crystal by its own method. Runs on elements and free atoms, which many crystals share, are mostly left out too. Machines differ, so like runs' times can differ severalfold. K-points are counted before symmetry."], "measured": [{"quantity": "enthalpy of formation", "value": -1.353, "conditions": "give or take 0.022, at 300 K, by direct synthesis calorimetry, taken here to be of the form with space group Fm-3m", "source": "Borzone et al., Journal of the Less-Common Metals, 1979"}, {"quantity": "cohesive energy", "value": 4.95, "conditions": "as an enthalpy, which we made from the first enthalpy of formation above and the elements' measured enthalpies of atomisation at 298 K", "source": "for the elements, Li, A Compendium of Geochemistry, 2000, Table I-2, mostly from the NBS tables of 1982", "remark": "Vibrations, and the free atoms' spin–orbit coupling, usually put such a value below the cohesive energy that is calculated without them, most of all with light or with heavy elements."}], "calculated": {"the local density approximation": [{"method": "LDA", "program": "our DFT code", "notes": ["Its PAW files were made for PBE, and in tests two programs' LDA formation energies typically differed by 0.01 eV per atom, and by 0.02 in oxides."], "values": {"formation energy": -1.258}, "minus_measured": {"formation energy": 0.095}, "volume_above_measured_percent": -4.1, "vCPU_hours": 0.039, "longest_run": "Our DFT code, LDA relaxation (2 atoms, 11×11×11 k-mesh, 5 steps): 10 s on 4 vCPUs (Intel Xeon)"}], "GGAs": [{"method": "AM05", "program": "VASP 6.6.1", "values": {"formation energy": -1.238}, "minus_measured": {"formation energy": 0.115}, "volume_above_measured_percent": -1.4}, {"method": "BLYP", "program": "our DFT code", "values": {"formation energy": -1.329}, "minus_measured": {"formation energy": 0.024}, "volume_above_measured_percent": 8.8, "vCPU_hours": 0.03, "longest_run": "Our DFT code, BLYP relaxation (2 atoms, 11×11×11 k-mesh, 6 steps): 11 s on 4 vCPUs (AMD EPYC)"}, {"method": "PBE", "program": "VASP 6.6.1", "values": {"formation energy": -1.273}, "minus_measured": {"formation energy": 0.08}, "volume_above_measured_percent": 2.7}, {"method": "PBE", "program": "our DFT code", "values": {"formation energy": -1.274}, "minus_measured": {"formation energy": 0.079}, "volume_above_measured_percent": 2.8, "vCPU_hours": 0.032, "longest_run": "Our DFT code, PBE relaxation (2 atoms, 14×14×14 k-mesh, 4 steps): 10 s on 4 vCPUs (Intel Xeon)"}, {"method": "PBEsol", "program": "our DFT code", "values": {"formation energy": -1.255}, "minus_measured": {"formation energy": 0.098}, "volume_above_measured_percent": -1.7, "vCPU_hours": 0.033, "longest_run": "Our DFT code, PBEsol single point (2 atoms, 9×9×9 k-mesh, spin-polarised, light settings): 6 s on 4 vCPUs (Intel Xeon)"}, {"method": "PBEsol", "program": "VASP 6.6.1", "values": {"formation energy": -1.251}, "minus_measured": {"formation energy": 0.102}, "volume_above_measured_percent": -1.8}, {"method": "revPBE", "program": "our DFT code", "values": {"formation energy": -1.282}, "minus_measured": {"formation energy": 0.071}, "volume_above_measured_percent": 4.9, "vCPU_hours": 0.023, "longest_run": "Our DFT code, revPBE relaxation (2 atoms, 11×11×11 k-mesh, 5 steps): 5 s on 4 vCPUs (AMD EPYC)"}, {"method": "RPBE", "program": "our DFT code", "values": {"formation energy": -1.285}, "minus_measured": {"formation energy": 0.068}, "volume_above_measured_percent": 5.7, "vCPU_hours": 0.027, "longest_run": "Our DFT code, RPBE relaxation (2 atoms, 11×11×11 k-mesh, 5 steps): 6 s on 4 vCPUs (AMD EPYC)"}], "GGAs with dispersion forces": [{"method": "BEEF-vdW", "program": "VASP 6.6.1", "values": {"formation energy": -1.259}, "minus_measured": {"formation energy": 0.094}, "volume_above_measured_percent": 4.6}, {"method": "optB86b-vdW", "program": "VASP 6.6.1", "values": {"formation energy": -1.289}, "minus_measured": {"formation energy": 0.064}, "volume_above_measured_percent": 0.3}, {"method": "optB88-vdW", "program": "VASP 6.6.1", "values": {"formation energy": -1.324}, "minus_measured": {"formation energy": 0.029}, "volume_above_measured_percent": 2.2}, {"method": "PBE+D3", "program": "our DFT code", "values": {"formation energy": -1.258}, "minus_measured": {"formation energy": 0.095}, "volume_above_measured_percent": -1.1, "vCPU_hours": 0.028, "longest_run": "Our DFT code, PBE+D3 relaxation (2 atoms, 11×11×11 k-mesh, 7 steps): 6 s on 4 vCPUs (AMD EPYC)"}, {"method": "rev-vdW-DF2", "program": "VASP 6.6.1", "values": {"formation energy": -1.287}, "minus_measured": {"formation energy": 0.066}, "volume_above_measured_percent": 0.7}, {"method": "revPBE+D3", "program": "our DFT code", "values": {"formation energy": -1.242}, "minus_measured": {"formation energy": 0.111}, "volume_above_measured_percent": -2.3, "vCPU_hours": 0.027, "longest_run": "Our DFT code, revPBE+D3 relaxation (2 atoms, 11×11×11 k-mesh, 6 steps): 6 s on 4 vCPUs (AMD EPYC)"}, {"method": "rVV10", "program": "VASP 6.6.1", "values": {"formation energy": -1.245}, "minus_measured": {"formation energy": 0.108}, "volume_above_measured_percent": 4.8}, {"method": "vdW-DF-cx", "program": "VASP 6.6.1", "values": {"formation energy": -1.275}, "minus_measured": {"formation energy": 0.078}, "volume_above_measured_percent": -1.1}, {"method": "vdW-DF2", "program": "VASP 6.6.1", "values": {"formation energy": -1.31}, "minus_measured": {"formation energy": 0.043}, "volume_above_measured_percent": 11.3}, {"method": "vdW-DF3-opt2", "program": "VASP 6.6.1", "values": {"formation energy": -1.284}, "minus_measured": {"formation energy": 0.069}, "volume_above_measured_percent": 0.3}], "meta-GGAs": [{"method": "LAK", "program": "VASP 6.6.1", "values": {"formation energy": -1.365}, "minus_measured": {"formation energy": -0.012}, "volume_above_measured_percent": 8.5, "notes_on_the_results": {"notes": ["Its formation energy is from double hcp La (space group P6_3/mmc, antiferromagnetic in LAK, unlike the real metal) and rhombohedral Sb (space group R-3m)."]}}, {"method": "MS2", "program": "VASP 6.6.1", "values": {"formation energy": -1.286}, "minus_measured": {"formation energy": 0.067}, "volume_above_measured_percent": 0.3}, {"method": "revTPSS", "program": "VASP 6.6.1", "notes": ["In our tests this functional took one or more elements, which it isn't run on, to energies that seem too low by over 0.1 eV per atom. A compound could do the same."], "values": {"formation energy": -1.319}, "minus_measured": {"formation energy": 0.034}, "volume_above_measured_percent": 0.6}, {"method": "r²SCAN", "program": "our DFT code", "values": {"formation energy": -1.534, "cohesive energy": 4.77}, "minus_measured": {"formation energy": -0.181, "cohesive energy": -0.18}, "volume_above_measured_percent": 3.4, "vCPU_hours": 0.052, "longest_run": "Our DFT code, r²SCAN relaxation (2 atoms, 14×14×14 k-mesh, 2 steps): 12 s on 4 vCPUs (Intel Xeon)"}, {"method": "r²SCAN", "program": "VASP 6.6.1", "values": {"formation energy": -1.533, "cohesive energy": 4.77}, "minus_measured": {"formation energy": -0.18, "cohesive energy": -0.18}, "volume_above_measured_percent": 3.4}, {"method": "r²SCAN", "program": "ABINIT 10.8.3", "values": {"formation energy": -1.526}, "minus_measured": {"formation energy": -0.173}, "volume_above_measured_percent": 3.6}, {"method": "r²SCAN+D3", "program": "our DFT code", "values": {"formation energy": -1.527}, "minus_measured": {"formation energy": -0.174}, "volume_above_measured_percent": 1.7, "vCPU_hours": 0.047, "longest_run": "Our DFT code, r²SCAN+D3 relaxation (2 atoms, 11×11×11 k-mesh, 5 steps): 15 s on 4 vCPUs (Intel Xeon)"}, {"method": "r²SCAN+D4", "program": "our DFT code", "values": {"formation energy": -1.531}, "minus_measured": {"formation energy": -0.178}, "volume_above_measured_percent": 2.4, "vCPU_hours": 0.04, "longest_run": "Our DFT code, r²SCAN+D4 relaxation (2 atoms, 15×15×15 k-mesh, 2 steps): 7 s on 4 vCPUs (AMD EPYC)"}, {"method": "r²SCAN+rVV10", "program": "our DFT code", "values": {"formation energy": -1.52, "cohesive energy": 5.03}, "minus_measured": {"formation energy": -0.167, "cohesive energy": 0.08}, "volume_above_measured_percent": 1.9, "vCPU_hours": 0.089, "longest_run": "Our DFT code, r²SCAN+rVV10 single point (2 atoms, 5×5×5 k-mesh, spin-polarised): 18 s on 4 vCPUs (Intel Xeon)"}, {"method": "SCAN", "program": "VASP 6.6.1", "values": {"formation energy": -1.419}, "minus_measured": {"formation energy": -0.066}, "volume_above_measured_percent": 2.3}, {"method": "r²SCAN+rVV10, corrected for spin–orbit coupling", "program": "our DFT code", "structure_from": "r²SCAN+rVV10", "spin_orbit_shift_from": {"formation energy": "r²SCAN+rVV10+SOC in our DFT code"}, "values": {"formation energy": -1.525}, "minus_measured": {"formation energy": -0.172}, "vCPU_hours": 0.05, "longest_run": "Our DFT code, r²SCAN+rVV10+SOC single point with band energies (2 atoms, 2,000 k-points, bands at 8 k-points): 17 s on 4 vCPUs (AMD EPYC)"}, {"method": "r²SCAN, corrected for spin–orbit coupling", "program": "our DFT code", "structure_from": "r²SCAN", "spin_orbit_shift_from": {"formation energy": "r²SCAN+SOC in our DFT code"}, "values": {"formation energy": -1.539}, "minus_measured": {"formation energy": -0.186}, "vCPU_hours": 0.032, "longest_run": "Our DFT code, r²SCAN+SOC single point with density of states (2 atoms, 2,000 k-points): 18 s on 4 vCPUs (AMD EPYC)"}], "hybrid functionals": [{"method": "HSE06", "program": "our DFT code", "values": {"formation energy": -1.518}, "minus_measured": {"formation energy": -0.165}, "volume_above_measured_percent": 2.0, "vCPU_hours": 1.6, "longest_run": "Our DFT code, HSE06 relaxation (2 atoms, 9×9×9 k-mesh, 4 steps): 5.8 min on 16 vCPUs (AMD EPYC)"}, {"method": "HSE06", "program": "VASP 6.6.1", "values": {"formation energy": -1.518}, "minus_measured": {"formation energy": -0.165}, "volume_above_measured_percent": 2.0}, {"method": "HSE06+D3", "program": "our DFT code", "values": {"formation energy": -1.503}, "minus_measured": {"formation energy": -0.15}, "volume_above_measured_percent": -3.4, "vCPU_hours": 0.45, "longest_run": "Our DFT code, HSE06+D3 relaxation (2 atoms, 9×9×9 k-mesh, 5 steps): 86 s on 16 vCPUs (AMD EPYC)"}, {"method": "HSEsol", "program": "our DFT code", "values": {"formation energy": -1.506}, "minus_measured": {"formation energy": -0.153}, "volume_above_measured_percent": -0.8, "vCPU_hours": 0.47, "longest_run": "Our DFT code, HSEsol relaxation (2 atoms, 9×9×9 k-mesh, 5 steps): 97 s on 16 vCPUs (AMD EPYC)"}, {"method": "PBE0", "program": "our DFT code", "values": {"formation energy": -1.561}, "minus_measured": {"formation energy": -0.208}, "volume_above_measured_percent": 2.2, "vCPU_hours": 0.36, "longest_run": "Our DFT code, PBE0 relaxation (2 atoms, 9×9×9 k-mesh, 4 steps): 71 s on 16 vCPUs (AMD EPYC)"}, {"method": "r²SCAN0", "program": "our DFT code", "values": {"formation energy": -1.734}, "minus_measured": {"formation energy": -0.381}, "volume_above_measured_percent": 3.0, "vCPU_hours": 0.55, "longest_run": "Our DFT code, r²SCAN0 relaxation (2 atoms, 9×9×9 k-mesh, 4 steps): 1.8 min on 16 vCPUs (AMD EPYC)"}, {"method": "r²SCANh", "program": "our DFT code", "values": {"formation energy": -1.614}, "minus_measured": {"formation energy": -0.261}, "volume_above_measured_percent": 3.2, "vCPU_hours": 0.46, "longest_run": "Our DFT code, r²SCANh relaxation (2 atoms, 9×9×9 k-mesh, 4 steps): 94 s on 16 vCPUs (AMD EPYC)"}, {"method": "HSE06, corrected for spin–orbit coupling", "program": "our DFT code", "structure_from": "HSE06", "spin_orbit_shift_from": {"formation energy": "r²SCAN+SOC in our DFT code"}, "values": {"formation energy": -1.523}, "minus_measured": {"formation energy": -0.17}, "vCPU_hours": 0.027, "longest_run": "Our DFT code, r²SCAN+SOC single point with density of states (2 atoms, 2,000 k-points): 14 s on 4 vCPUs (AMD EPYC)"}]}, "without_a_value": [{"methods": ["B3LYP in our DFT code"], "why": "It ran, and gave no value of this that we count. Its report says: Elemental Sb couldn't be calculated in B3LYP, so there is no formation energy."}, {"methods": ["r²SCAN-L in VASP"], "why": "Our set-up doesn't run it."}, {"methods": ["OFR2 in VASP"], "why": "Our set-up doesn't run it."}]}